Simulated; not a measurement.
{"formula": "NaVO3", "space_group": "C2/c", "property": "formation and cohesive energy", "units": {"formation energy": "eV per atom", "cohesive energy": "eV per atom"}, "notes": ["A measured enthalpy of formation is usually for about 298 K, and from the elements in their standard states. It includes zero-point motion and the heat that the compound and its elements take up from 0 K, which a calculated formation energy leaves out.", "The starting structure is a measured one from the Crystallography Open Database, with 20 atoms in the primitive cell.", "It was published in Cc, but has C2/c within 0.1 Å.", "The ground states with a U are in PBE+U (U = 2.4 eV on V).", "A method without structure_from relaxed the crystal itself. Its time sums all of its runs on this crystal, with any search of magnetic orders. A method with structure_from starts from that ground state, whose runs its time leaves out, and so does one with relaxed_again_from, which then relaxes the crystal by its own method. Runs on elements and free atoms, which many crystals share, are mostly left out too. Machines differ, so like runs' times can differ severalfold. K-points are counted before symmetry."], "measured": [{"quantity": "enthalpy of formation", "value": -2.379, "conditions": "at room temperature, taken here to be of the form with space group C2/c", "source": "quoted by Friedrich et al., arXiv:1811.08952, 2018"}, {"quantity": "cohesive energy", "value": 5.22, "conditions": "as an enthalpy, which we made from the first enthalpy of formation above and the elements' measured enthalpies of atomisation at 298 K", "source": "for the elements, Cox et al., CODATA Key Values for Thermodynamics, 1989; McBride et al., NASA Glenn Coefficients for Calculating Thermodynamic Properties of Individual Species, 2002", "remark": "Vibrations, and the free atoms' spin–orbit coupling, usually put such a value below the cohesive energy that is calculated without them, most of all with light or with heavy elements."}], "calculated": {"learned potentials": [{"method": "PET-OMATPES (a learned potential that was trained on r²SCAN), at its own relaxed structure and not DFT's", "program": "UPET 0.3.1; MACE 0.3.16; ASE 3.30", "values": {"formation energy": -2.447}, "minus_measured": {"formation energy": -0.068}, "vCPU_hours": 1.4, "longest_run": "The learned potentials MACE-MPA-0, PET-MAD, PET-OMat and PET-OMATPES, relaxation in each (104 atoms): 3.6 min on 4 vCPUs (AMD EPYC)"}], "the local density approximation": [{"method": "LDA", "program": "our DFT code", "notes": ["Its PAW files were made for PBE, and in tests two programs' LDA formation energies typically differed by 0.01 eV per atom, and by 0.02 in oxides."], "values": {"formation energy": -2.524}, "minus_measured": {"formation energy": -0.145}, "vCPU_hours": 0.13, "longest_run": "Our DFT code, LDA relaxation (20 atoms, 36 k-points, 9 steps): 24 s on 4 vCPUs (AMD EPYC)"}], "GGAs": [{"method": "BLYP", "program": "our DFT code", "values": {"formation energy": -2.499}, "minus_measured": {"formation energy": -0.12}, "vCPU_hours": 0.14, "longest_run": "Our DFT code, BLYP relaxation (20 atoms, 36 k-points, 8 steps): 24 s on 4 vCPUs (AMD EPYC)"}, {"method": "PBE", "program": "VASP 6.6.1", "values": {"formation energy": -2.333}, "minus_measured": {"formation energy": 0.046}}, {"method": "PBE", "program": "our DFT code", "values": {"formation energy": -2.332}, "minus_measured": {"formation energy": 0.047}, "vCPU_hours": 0.18, "longest_run": "Our DFT code, PBE relaxation (20 atoms, 36 k-points, 7 steps): 23 s on 4 vCPUs (AMD EPYC)"}, {"method": "PBEsol", "program": "our DFT code", "values": {"formation energy": -2.333}, "minus_measured": {"formation energy": 0.046}, "vCPU_hours": 0.24, "longest_run": "Our DFT code, PBEsol single point with band energies (20 atoms, 36 k-points, bands at 88 k-points): 27 s on 16 vCPUs (Intel Xeon)"}, {"method": "PBEsol", "program": "VASP 6.6.1", "values": {"formation energy": -2.339}, "minus_measured": {"formation energy": 0.04}}, {"method": "revPBE", "program": "our DFT code", "values": {"formation energy": -2.247}, "minus_measured": {"formation energy": 0.132}, "vCPU_hours": 0.2, "longest_run": "Our DFT code, revPBE relaxation (20 atoms, 36 k-points, 8 steps): 25 s on 4 vCPUs (AMD EPYC)"}, {"method": "RPBE", "program": "our DFT code", "values": {"formation energy": -2.254}, "minus_measured": {"formation energy": 0.125}, "vCPU_hours": 0.24, "longest_run": "Our DFT code, RPBE relaxation (20 atoms, 36 k-points, 8 steps): 26 s on 4 vCPUs (AMD EPYC)"}], "GGAs with dispersion forces": [{"method": "BEEF-vdW", "program": "VASP 6.6.1", "values": {"formation energy": -2.372}, "minus_measured": {"formation energy": 0.007}}, {"method": "optB86b-vdW", "program": "VASP 6.6.1", "values": {"formation energy": -2.445}, "minus_measured": {"formation energy": -0.066}}, {"method": "optB88-vdW", "program": "VASP 6.6.1", "values": {"formation energy": -2.534}, "minus_measured": {"formation energy": -0.155}}, {"method": "PBE+D3", "program": "our DFT code", "values": {"formation energy": -2.319}, "minus_measured": {"formation energy": 0.06}, "vCPU_hours": 0.14, "longest_run": "Our DFT code, PBE+D3 relaxation (20 atoms, 36 k-points, 8 steps): 19 s on 4 vCPUs (AMD EPYC)"}, {"method": "rev-vdW-DF2", "program": "VASP 6.6.1", "values": {"formation energy": -2.436}, "minus_measured": {"formation energy": -0.057}}, {"method": "revPBE+D3", "program": "our DFT code", "values": {"formation energy": -2.22}, "minus_measured": {"formation energy": 0.159}, "vCPU_hours": 0.14, "longest_run": "Our DFT code, revPBE+D3 relaxation (20 atoms, 36 k-points, 9 steps): 27 s on 4 vCPUs (AMD EPYC)"}, {"method": "rVV10", "program": "VASP 6.6.1", "values": {"formation energy": -2.469}, "minus_measured": {"formation energy": -0.09}}, {"method": "vdW-DF-cx", "program": "VASP 6.6.1", "values": {"formation energy": -2.378}, "minus_measured": {"formation energy": 0.001}}, {"method": "vdW-DF2", "program": "VASP 6.6.1", "values": {"formation energy": -2.644}, "minus_measured": {"formation energy": -0.265}}, {"method": "vdW-DF3-opt2", "program": "VASP 6.6.1", "values": {"formation energy": -2.458}, "minus_measured": {"formation energy": -0.079}}, {"method": "BEEF-vdW, with its ensemble's spread", "program": "VASP 6.6.1", "relaxed_again_from": "r²SCAN", "uncertainty_of_the_calculation": {"formation energy": 0.21}, "values": {"formation energy": -2.372}, "minus_measured": {"formation energy": 0.007}}], "meta-GGAs": [{"method": "LAK", "program": "VASP 6.6.1", "values": {"formation energy": -2.562}, "minus_measured": {"formation energy": -0.183}, "notes_on_the_results": {"notes": ["Its formation energy is from bcc Na (space group Im-3m), bcc V (space group Im-3m, antiferromagnetic in LAK, unlike the real metal) and O₂ molecules."]}}, {"method": "MS2", "program": "VASP 6.6.1", "values": {"formation energy": -2.358}, "minus_measured": {"formation energy": 0.021}}, {"method": "revTPSS", "program": "VASP 6.6.1", "notes": ["In our tests this functional took one or more elements, which it isn't run on, to energies that seem too low by over 0.1 eV per atom. A compound could do the same."], "values": {"formation energy": -2.264}, "minus_measured": {"formation energy": 0.115}}, {"method": "r²SCAN", "program": "our DFT code", "values": {"formation energy": -2.502, "cohesive energy": 5.36}, "minus_measured": {"formation energy": -0.123, "cohesive energy": 0.14}, "vCPU_hours": 0.2, "longest_run": "Our DFT code, r²SCAN relaxation (20 atoms, 36 k-points, 9 steps): 34 s on 4 vCPUs (Intel Xeon 6975P-C)"}, {"method": "r²SCAN", "program": "VASP 6.6.1", "values": {"formation energy": -2.519, "cohesive energy": 5.35}, "minus_measured": {"formation energy": -0.14, "cohesive energy": 0.13}}, {"method": "r²SCAN", "program": "ABINIT 10.8.3", "notes": ["With this program's PAW files, the formation energies of some oxides, nitrides and fluorides lay 0.04 to 0.07 eV per atom from another program's in tests."], "values": {"formation energy": -2.462}, "minus_measured": {"formation energy": -0.083}}, {"method": "r²SCAN+D3", "program": "our DFT code", "values": {"formation energy": -2.502}, "minus_measured": {"formation energy": -0.123}, "vCPU_hours": 0.3, "longest_run": "Our DFT code, r²SCAN+D3 single point (20 atoms, 36 k-points, spin-polarised): 19 s on 4 vCPUs (AMD EPYC)"}, {"method": "r²SCAN+D4", "program": "our DFT code", "values": {"formation energy": -2.527}, "minus_measured": {"formation energy": -0.148}, "vCPU_hours": 0.29, "longest_run": "Our DFT code, r²SCAN+D4 single point (20 atoms, 36 k-points, spin-polarised): 19 s on 4 vCPUs (AMD EPYC)"}, {"method": "r²SCAN+rVV10", "program": "our DFT code", "values": {"formation energy": -2.52, "cohesive energy": 5.44}, "minus_measured": {"formation energy": -0.141, "cohesive energy": 0.22}, "vCPU_hours": 0.22, "longest_run": "Our DFT code, r²SCAN+rVV10 single point (20 atoms, 36 k-points, spin-polarised): 35 s on 4 vCPUs (Intel Xeon)"}, {"method": "SCAN", "program": "VASP 6.6.1", "values": {"formation energy": -2.535}, "minus_measured": {"formation energy": -0.156}, "notes_on_the_results": {"notes": ["Its formation energy is from bcc Na (space group Im-3m), bcc V (space group Im-3m, ferromagnetic in SCAN, unlike the real metal) and O₂ molecules."]}}], "functionals with a Hubbard U": [{"method": "PBE+U", "program": "our DFT code", "is_fitted_to_such_measurements": true, "notes": ["The reference energies of O₂, F₂, Cl₂ and each metal with a U, and most values of U, were fitted to measured formation enthalpies, which may have included this crystal's."], "values": {"formation energy": -2.406}, "minus_measured": {"formation energy": -0.027}, "vCPU_hours": 0.21, "longest_run": "Our DFT code, PBE+U relaxation (20 atoms, 36 k-points, 8 steps): 26 s on 4 vCPUs (AMD EPYC)"}], "hybrid functionals": [{"method": "HSE06", "program": "our DFT code", "values": {"formation energy": -2.385}, "minus_measured": {"formation energy": -0.006}, "vCPU_hours": 0.59, "longest_run": "Our DFT code, HSE06 relaxation (20 atoms, 12 k-points, 6 steps): 65 s on 16 vCPUs (Intel Xeon)", "notes_on_the_results": {"notes": ["Its formation energy is from bcc Na (space group Im-3m), bcc V (space group Im-3m, ferromagnetic in the lowest state that our search found in HSE06, unlike the real metal; the moments lower it by about 35 meV per atom) and O₂ molecules."]}}, {"method": "HSE06+D3", "program": "our DFT code", "values": {"formation energy": -2.348}, "minus_measured": {"formation energy": 0.031}, "vCPU_hours": 0.71, "longest_run": "Our DFT code, HSE06+D3 relaxation (20 atoms, 12 k-points, 5 steps): 61 s on 16 vCPUs (Intel Xeon)", "notes_on_the_results": {"notes": ["Its formation energy is from bcc Na (space group Im-3m), bcc V (space group Im-3m, ferromagnetic in the lowest state that our search found in HSE06+D3, unlike the real metal; the moments lower it by about 35 meV per atom) and O₂ molecules."]}}, {"method": "HSEsol", "program": "our DFT code", "values": {"formation energy": -2.406}, "minus_measured": {"formation energy": -0.027}, "vCPU_hours": 1.0, "longest_run": "Our DFT code, HSEsol relaxation (20 atoms, 12 k-points, 6 steps): 1.8 min on 16 vCPUs (AMD EPYC)", "notes_on_the_results": {"notes": ["Its formation energy is from bcc Na (space group Im-3m), bcc V (space group Im-3m, ferromagnetic in the lowest state that our search found in HSEsol, unlike the real metal) and O₂ molecules."]}}, {"method": "r²SCAN0", "program": "our DFT code", "values": {"formation energy": -2.502}, "minus_measured": {"formation energy": -0.123}, "vCPU_hours": 0.49, "longest_run": "Our DFT code, r²SCAN0 relaxation (20 atoms, 12 k-points, 7 steps): 38 s on 16 vCPUs (AMD EPYC)", "notes_on_the_results": {"notes": ["Its formation energy is from bcc Na (space group Im-3m), bcc V (space group Im-3m, ferromagnetic in the lowest state that our search found in r²SCAN0, unlike the real metal) and O₂ molecules."]}}], "the RPA": [{"method": "RPA", "program": "VASP 6.6.1", "structure_from": "r²SCAN", "uncertainty_of_the_calculation": {"formation energy": 0.03}, "notes": ["The RPA's orbitals, r²SCAN's and not PBEsol's, were chosen here partly because they matched measured energies and volumes slightly better, in tests that may have included this crystal.", "In our tests on seven salts of Na, the RPA's formation energies on r²SCAN's orbitals were lower in VASP than in a second program, by 0.02 to 0.04 eV per atom."], "values": {"formation energy": -2.37}, "minus_measured": {"formation energy": 0.01}}], "quantum Monte Carlo and coupled clusters": [{"method": "diffusion Monte Carlo", "program": "QMCPACK 4.4.0; Quantum ESPRESSO 7.5", "structure_from": "r²SCAN", "uncertainty_of_the_calculation": {"cohesive energy": 0.09}, "notes": ["In our tests, compounds of V, Cr and Fe were bound too weakly, by up to 2.4 eV for each such atom, so the cohesive energy of NaVO₃ may be up to 0.48 eV per atom too low, beyond its error."], "values": {"cohesive energy": 5.12}, "minus_measured": {"cohesive energy": -0.1}}]}, "without_a_value": [{"methods": ["AM05 in VASP"], "why": "It ran, and gave no value of this that we count. Its report says: Elemental O couldn't be calculated in AM05, so there is no formation energy."}, {"methods": ["r²SCAN-L in VASP"], "why": "Our set-up doesn't run it."}, {"methods": ["OFR2 in VASP"], "why": "Our set-up doesn't run it."}, {"methods": ["AFQMC on cohesion, on r²SCAN in our DFT code"], "why": "Our set-up doesn't run it: Its cell has over 96 electrons to be walked, which is too many for the memory that a run is given here, in the larger basis that a cohesive energy needs."}]}